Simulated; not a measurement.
{"formula": "TbPO4", "space_group": "I4_1/amd", "property": "heat capacity and entropy", "units": {"heat capacity": "J/(K·mol of atoms)"}, "notes": ["A measured heat capacity is at constant pressure, and so tends to lie above one at constant volume. It also includes any share of the spins and of the conduction electrons.", "The starting structure is a measured one from the Crystallography Open Database, with 12 atoms in the primitive cell.", "Our PAW files hold the 4f electrons of Tb in the core, as those of a trivalent ion, so its 4f moments and levels are left out unless a method treats that shell by name.", "A method without structure_from relaxed the crystal itself. Its time sums all of its runs on this crystal, with any search of magnetic orders. A method with structure_from starts from that ground state, whose runs its time leaves out, and so does one with relaxed_again_from, which then relaxes the crystal by its own method. Runs on elements and free atoms, which many crystals share, are mostly left out too. Machines differ, so like runs' times can differ severalfold. K-points are counted before symmetry."], "measured": [{"quantity": "heat capacity", "value": 17.55, "conditions": "at 298 K, from a fit to adiabatic calorimetry", "source": "assessed by Gysi et al., Chemical Geology, 2021"}], "calculated": {"learned potentials": [{"method": "PET-OMat, harmonic, at constant volume, on a structure that the potential relaxed and DFT didn't, at 298 K", "program": "the learned potential PET-OMat", "relaxed_again_from": "r²SCAN", "calculation": "harmonic phonons in a learned potential", "values": {"heat capacity": 17.0}, "minus_measured": {"heat capacity": -0.6}, "vCPU_hours": 0.037, "longest_run": "phonopy, phonon spectrum and thermal properties from given force constants (12 atoms): 3 s on 4 vCPUs (AMD EPYC)"}, {"method": "PET-OMat, quasi-harmonic to first order, at constant pressure, on a structure that the potential relaxed and DFT didn't, at 300 K", "program": "the learned potential PET-OMat", "relaxed_again_from": "r²SCAN", "calculation": "quasi-harmonic phonons in a learned potential", "values": {"heat capacity": 17.1}, "minus_measured": {"heat capacity": -0.4}, "vCPU_hours": 0.12, "longest_run": "The learned potential PET-OMat, relaxation, and quasi-harmonic phonons in supercells (12-atom unit cell): 93 s on 4 vCPUs (Intel Xeon)"}], "GGAs": [{"method": "PBEsol, harmonic, at constant volume, at 298 K, on the crystal relaxed again in that", "program": "dft", "relaxed_again_from": "r²SCAN", "calculation": "harmonic phonons", "values": {"heat capacity": 16.8}, "minus_measured": {"heat capacity": -0.8}, "vCPU_hours": 0.7, "longest_run": "PBEsol DFPT permittivity and Born charges with their ground state (12 atoms, 4×4×4 k-mesh): 53 s on 4 vCPUs (AMD EPYC)"}, {"method": "PBEsol, quasi-harmonic to first order, at constant pressure, with the electrons' part, if any, at 300 K, on the crystal relaxed again in that", "program": "The DFT code; the learned potential PET-OMat", "relaxed_again_from": "r²SCAN", "calculation": "quasi-harmonic phonons", "notes": ["Learned potentials only chose its wavevectors and screened its stability."], "values": {"heat capacity": 16.9}, "minus_measured": {"heat capacity": -0.7}, "vCPU_hours": 2.6, "longest_run": "PBEsol single point (48 atoms, 16 k-points): 69 s on 4 vCPUs (AMD EPYC)"}], "meta-GGAs": [{"method": "r²SCAN, harmonic, at constant volume, at 298 K", "program": "dft", "structure_from": "r²SCAN", "calculation": "harmonic phonons", "values": {"heat capacity": 16.5}, "minus_measured": {"heat capacity": -1.1}, "vCPU_hours": 1.3, "longest_run": "r²SCAN single point (24 atoms, 32 k-points): 65 s on 4 vCPUs (AMD EPYC)"}, {"method": "r²SCAN, quasi-harmonic to first order, at constant pressure, with the electrons' part, if any, at 300 K", "program": "The DFT code; the learned potential PET-OMat", "structure_from": "r²SCAN", "calculation": "quasi-harmonic phonons", "notes": ["Learned potentials only chose its wavevectors and screened its stability."], "values": {"heat capacity": 16.7}, "minus_measured": {"heat capacity": -0.9}, "vCPU_hours": 5.0, "longest_run": "r²SCAN single point (24 atoms, 36 k-points): 64 s on 4 vCPUs (AMD EPYC)"}]}, "without_a_value": [{"methods": ["harmonic phonons in a learned potential (potential: PET-MAD), on r²SCAN", "quasi-harmonic phonons in a learned potential (potential: PET-MAD), on r²SCAN"]}, {"methods": ["harmonic phonons in a learned potential (potential: PET-OMAD), on r²SCAN", "quasi-harmonic phonons in a learned potential (potential: PET-OMAD), on r²SCAN"]}]}